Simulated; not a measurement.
{"formula": "IrSb3", "space_group": "Im-3", "property": "thermal conductivity of the lattice", "units": {"thermal conductivity of the lattice": "W/(m K)"}, "notes": ["Defects scatter too, so a real sample's value tends to lie below a perfect crystal's.", "The starting structure is a measured one from the Crystallography Open Database, with 16 atoms in the primitive cell.", "A method without structure_from relaxed the crystal itself. Its time sums all of its runs on this crystal, with any search of magnetic orders. A method with structure_from starts from that ground state, whose runs its time leaves out, and so does one with relaxed_again_from, which then relaxes the crystal by its own method. Runs on elements and free atoms, which many crystals share, are mostly left out too. Machines differ, so like runs' times can differ severalfold. K-points are counted before symmetry."], "measured": [{"quantity": "thermal conductivity of the lattice", "value": 16, "conditions": "at 300 K", "source": "quoted by Toher et al., arXiv:1407.7789, 2014"}], "calculated": {"other methods": [{"method": "Slack's formula on r²SCAN's elastic constants, at 300 K", "program": "dft", "structure_from": "r²SCAN", "calculation": "Christoffel's equation for sound", "notes": ["This is Slack's formula, with a Grüneisen parameter that is only guessed from Poisson's ratio. No scattering of phonons was calculated, and it is often over twofold off."], "values": {"thermal conductivity of the lattice": 9.7}, "minus_measured": {"thermal conductivity of the lattice": -6.3}, "vCPU_hours": 1.8, "longest_run": "r²SCAN relaxation in a fixed cell for the elastic constants (16 atoms, 9×9×9 k-mesh, 5 steps): 3.9 min on 16 vCPUs (AMD EPYC)"}]}}